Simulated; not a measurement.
{"formula": "Bi12GeO20", "space_group": "I23", "property": "cell", "units": {"volume": "Å³ per atom", "a": "Å"}, "notes": ["The measured volume is a single paper's, mostly at room temperature, and other papers' can differ from it by 1 or 2%.", "A calculated cell leaves out zero-point and thermal expansion, unless its method names them.", "The starting structure is a measured one from the Crystallography Open Database, with 33 atoms in the primitive cell.", "A method without structure_from relaxed the crystal itself. Its time sums all of its runs on this crystal, with any search of magnetic orders. A method with structure_from starts from that ground state, whose runs its time leaves out, and so does one with relaxed_again_from, which then relaxes the crystal by its own method. Runs on elements and free atoms, which many crystals share, are mostly left out too. Machines differ, so like runs' times can differ severalfold. K-points are counted before symmetry."], "measured": [{"quantity": "volume", "value": 15.82, "conditions": "at an unlisted temperature", "source": "Abrahams et al., Journal of Chemical Physics 47, 4034, 1967; COD 1534137"}, {"quantity": "a", "value": 10.145, "conditions": "at an unlisted temperature", "source": "Abrahams et al., Journal of Chemical Physics 47, 4034, 1967; COD 1534137"}], "calculated": {"the local density approximation": [{"method": "LDA", "program": "our DFT code", "values": {"volume": 15.11, "a": 9.991}, "minus_measured": {"volume": -0.71, "a": -0.154}, "volume_above_measured_percent": -4.5, "vCPU_hours": 0.78, "longest_run": "Our DFT code, LDA relaxation (33 atoms, 3×3×3 k-mesh, 11 steps): 4.7 min on 4 vCPUs (AMD EPYC)"}], "GGAs": [{"method": "AM05", "program": "VASP 6.6.1", "values": {"volume": 15.99, "a": 10.181}, "minus_measured": {"volume": 0.17, "a": 0.036}, "volume_above_measured_percent": 1.1}, {"method": "BLYP", "program": "our DFT code", "values": {"volume": 17.79, "a": 10.55}, "minus_measured": {"volume": 1.97, "a": 0.405}, "volume_above_measured_percent": 12.5, "vCPU_hours": 0.99, "longest_run": "Our DFT code, BLYP relaxation (33 atoms, 3×3×3 k-mesh, 14 steps): 6.7 min on 4 vCPUs (AMD EPYC)"}, {"method": "PBE", "program": "VASP 6.6.1", "values": {"volume": 16.73, "a": 10.336}, "minus_measured": {"volume": 0.91, "a": 0.191}, "volume_above_measured_percent": 5.8}, {"method": "PBE", "program": "our DFT code", "values": {"volume": 16.72, "a": 10.333}, "minus_measured": {"volume": 0.9, "a": 0.188}, "volume_above_measured_percent": 5.7, "vCPU_hours": 0.42, "longest_run": "Our DFT code, PBE relaxation (33 atoms, 3×3×3 k-mesh, 11 steps): 1.8 min on 4 vCPUs (AMD EPYC)"}, {"method": "PBEsol", "program": "our DFT code", "values": {"volume": 15.7, "a": 10.119}, "minus_measured": {"volume": -0.12, "a": -0.026}, "volume_above_measured_percent": -0.8, "vCPU_hours": 0.9, "longest_run": "Our DFT code, PBEsol relaxation (33 atoms, 3×3×3 k-mesh, 10 steps): 4.5 min on 4 vCPUs (AMD EPYC)"}, {"method": "PBEsol", "program": "VASP 6.6.1", "values": {"volume": 15.71, "a": 10.122}, "minus_measured": {"volume": -0.11, "a": -0.023}, "volume_above_measured_percent": -0.7}, {"method": "revPBE", "program": "our DFT code", "values": {"volume": 17.35, "a": 10.462}, "minus_measured": {"volume": 1.53, "a": 0.317}, "volume_above_measured_percent": 9.7, "vCPU_hours": 0.94, "longest_run": "Our DFT code, revPBE relaxation (33 atoms, 3×3×3 k-mesh, 12 steps): 6.3 min on 4 vCPUs (AMD EPYC)"}, {"method": "RPBE", "program": "our DFT code", "values": {"volume": 17.6, "a": 10.511}, "minus_measured": {"volume": 1.78, "a": 0.366}, "volume_above_measured_percent": 11.2, "vCPU_hours": 0.86, "longest_run": "Our DFT code, RPBE relaxation (33 atoms, 3×3×3 k-mesh, 13 steps): 5.8 min on 4 vCPUs (AMD EPYC)"}], "GGAs with dispersion forces": [{"method": "BEEF-vdW", "program": "VASP 6.6.1", "values": {"volume": 17.01, "a": 10.392}, "minus_measured": {"volume": 1.19, "a": 0.247}, "volume_above_measured_percent": 7.5}, {"method": "optB86b-vdW", "program": "VASP 6.6.1", "values": {"volume": 15.94, "a": 10.17}, "minus_measured": {"volume": 0.12, "a": 0.025}, "volume_above_measured_percent": 0.7}, {"method": "optB88-vdW", "program": "VASP 6.6.1", "values": {"volume": 16.22, "a": 10.229}, "minus_measured": {"volume": 0.4, "a": 0.084}, "volume_above_measured_percent": 2.5}, {"method": "PBE+D3", "program": "our DFT code", "values": {"volume": 15.97, "a": 10.178}, "minus_measured": {"volume": 0.15, "a": 0.033}, "volume_above_measured_percent": 1.0, "vCPU_hours": 0.4, "longest_run": "Our DFT code, PBE+D3 relaxation (33 atoms, 3×3×3 k-mesh, 9 steps): 84 s on 4 vCPUs (AMD EPYC)"}, {"method": "rev-vdW-DF2", "program": "VASP 6.6.1", "values": {"volume": 16.06, "a": 10.196}, "minus_measured": {"volume": 0.24, "a": 0.051}, "volume_above_measured_percent": 1.5}, {"method": "revPBE+D3", "program": "our DFT code", "values": {"volume": 15.87, "a": 10.155}, "minus_measured": {"volume": 0.05, "a": 0.01}, "volume_above_measured_percent": 0.3, "vCPU_hours": 0.75, "longest_run": "Our DFT code, revPBE+D3 relaxation (33 atoms, 3×3×3 k-mesh, 9 steps): 4.1 min on 4 vCPUs (AMD EPYC)"}, {"method": "rVV10", "program": "VASP 6.6.1", "values": {"volume": 16.53, "a": 10.294}, "minus_measured": {"volume": 0.71, "a": 0.149}, "volume_above_measured_percent": 4.5}, {"method": "vdW-DF-cx", "program": "VASP 6.6.1", "values": {"volume": 15.67, "a": 10.113}, "minus_measured": {"volume": -0.15, "a": -0.032}, "volume_above_measured_percent": -0.9}, {"method": "vdW-DF2", "program": "VASP 6.6.1", "values": {"volume": 17.78, "a": 10.548}, "minus_measured": {"volume": 1.96, "a": 0.403}, "volume_above_measured_percent": 12.4}, {"method": "vdW-DF3-opt2", "program": "VASP 6.6.1", "values": {"volume": 15.95, "a": 10.174}, "minus_measured": {"volume": 0.13, "a": 0.029}, "volume_above_measured_percent": 0.8}], "meta-GGAs": [{"method": "LAK", "program": "VASP 6.6.1", "values": {"volume": 16.88, "a": 10.367}, "minus_measured": {"volume": 1.06, "a": 0.222}, "volume_above_measured_percent": 6.7}, {"method": "MS2", "program": "VASP 6.6.1", "values": {"volume": 15.75, "a": 10.131}, "minus_measured": {"volume": -0.07, "a": -0.014}, "volume_above_measured_percent": -0.4}, {"method": "revTPSS", "program": "VASP 6.6.1", "values": {"volume": 15.83, "a": 10.148}, "minus_measured": {"volume": 0.01, "a": 0.003}, "volume_above_measured_percent": 0.1}, {"method": "r²SCAN", "program": "our DFT code", "values": {"volume": 16.04, "a": 10.191}, "minus_measured": {"volume": 0.22, "a": 0.046}, "volume_above_measured_percent": 1.4, "vCPU_hours": 0.95, "longest_run": "Our DFT code, r²SCAN single point (33 atoms, 3×3×3 k-mesh, spin-polarised): 85 s on 4 vCPUs (Intel Xeon)"}, {"method": "r²SCAN", "program": "VASP 6.6.1", "values": {"volume": 16.06, "a": 10.197}, "minus_measured": {"volume": 0.24, "a": 0.052}, "volume_above_measured_percent": 1.5}, {"method": "r²SCAN", "program": "ABINIT 10.8.3", "values": {"volume": 16.06, "a": 10.196}, "minus_measured": {"volume": 0.24, "a": 0.051}, "volume_above_measured_percent": 1.5}, {"method": "r²SCAN+D3", "program": "our DFT code", "values": {"volume": 15.73, "a": 10.126}, "minus_measured": {"volume": -0.09, "a": -0.019}, "volume_above_measured_percent": -0.6, "vCPU_hours": 0.93, "longest_run": "Our DFT code, r²SCAN+D3 single point (33 atoms, 3×3×3 k-mesh, spin-polarised): 86 s on 4 vCPUs (Intel Xeon)"}, {"method": "r²SCAN+D4", "program": "our DFT code", "values": {"volume": 15.79, "a": 10.139}, "minus_measured": {"volume": -0.03, "a": -0.006}, "volume_above_measured_percent": -0.2, "vCPU_hours": 1.2, "longest_run": "Our DFT code, r²SCAN+D4 single point with band energies (33 atoms, 3×3×3 k-mesh, bands at 37 k-points): 1.7 min on 16 vCPUs (AMD EPYC)"}, {"method": "r²SCAN+rVV10", "program": "our DFT code", "values": {"volume": 15.67, "a": 10.113}, "minus_measured": {"volume": -0.15, "a": -0.032}, "volume_above_measured_percent": -1.0, "vCPU_hours": 1.0, "longest_run": "Our DFT code, r²SCAN+rVV10 relaxation (33 atoms, 3×3×3 k-mesh, 9 steps): 76 s on 16 vCPUs (Intel Xeon)"}, {"method": "SCAN", "program": "VASP 6.6.1", "values": {"volume": 15.88, "a": 10.158}, "minus_measured": {"volume": 0.06, "a": 0.013}, "volume_above_measured_percent": 0.4}], "hybrid functionals": [{"method": "B3LYP", "program": "our DFT code", "values": {"volume": 17.03, "a": 10.396}, "minus_measured": {"volume": 1.21, "a": 0.251}, "volume_above_measured_percent": 7.6, "vCPU_hours": 6.1, "longest_run": "Our DFT code, B3LYP relaxation (33 atoms, 3×3×3 k-mesh, 7 steps): 19 min on 16 vCPUs (AMD EPYC)"}, {"method": "HSE06", "program": "our DFT code", "values": {"volume": 16.15, "a": 10.214}, "minus_measured": {"volume": 0.33, "a": 0.069}, "volume_above_measured_percent": 2.1, "vCPU_hours": 5.0, "longest_run": "Our DFT code, HSE06 relaxation (33 atoms, 3×3×3 k-mesh, 7 steps): 9.0 min on 16 vCPUs (AMD EPYC)"}, {"method": "HSE06", "program": "VASP 6.6.1", "values": {"volume": 16.12, "a": 10.209}, "minus_measured": {"volume": 0.3, "a": 0.064}, "volume_above_measured_percent": 1.9}, {"method": "HSE06+D3", "program": "our DFT code", "values": {"volume": 15.32, "a": 10.036}, "minus_measured": {"volume": -0.5, "a": -0.109}, "volume_above_measured_percent": -3.2, "vCPU_hours": 5.6, "longest_run": "Our DFT code, HSE06+D3 relaxation (33 atoms, 3×3×3 k-mesh, 7 steps): 13 min on 16 vCPUs (AMD EPYC)"}, {"method": "HSEsol", "program": "our DFT code", "values": {"volume": 15.49, "a": 10.074}, "minus_measured": {"volume": -0.33, "a": -0.071}, "volume_above_measured_percent": -2.1, "vCPU_hours": 3.7, "longest_run": "Our DFT code, HSEsol relaxation (33 atoms, 3×3×3 k-mesh, 7 steps): 8.5 min on 16 vCPUs (AMD EPYC)"}, {"method": "PBE0", "program": "our DFT code", "values": {"volume": 16.12, "a": 10.209}, "minus_measured": {"volume": 0.3, "a": 0.064}, "volume_above_measured_percent": 1.9, "vCPU_hours": 4.3, "longest_run": "Our DFT code, PBE0 relaxation (33 atoms, 3×3×3 k-mesh, 7 steps): 10 min on 16 vCPUs (AMD EPYC)"}, {"method": "r²SCAN0", "program": "our DFT code", "values": {"volume": 15.79, "a": 10.138}, "minus_measured": {"volume": -0.03, "a": -0.007}, "volume_above_measured_percent": -0.2, "vCPU_hours": 4.2, "longest_run": "Our DFT code, r²SCAN0 relaxation (33 atoms, 3×3×3 k-mesh, 8 steps): 11 min on 16 vCPUs (AMD EPYC)"}, {"method": "r²SCANh", "program": "our DFT code", "values": {"volume": 15.94, "a": 10.17}, "minus_measured": {"volume": 0.12, "a": 0.025}, "volume_above_measured_percent": 0.7, "vCPU_hours": 5.8, "longest_run": "Our DFT code, r²SCANh relaxation (33 atoms, 3×3×3 k-mesh, 7 steps): 17 min on 16 vCPUs (AMD EPYC)"}]}, "without_a_value": [{"methods": ["r²SCAN-L in VASP"], "why": "Our set-up doesn't run it."}, {"methods": ["OFR2 in VASP"], "why": "Our set-up doesn't run it."}]}